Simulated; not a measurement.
{"formula": "PbF2", "space_group": "Fm-3m", "property": "cell", "units": {"volume": "Å³ per atom", "a": "Å"}, "notes": ["The measured volume is a single paper's, mostly at room temperature, and other papers' can differ from it by 1 or 2%.", "A calculated cell leaves out zero-point and thermal expansion, unless its method names them.", "The starting structure is a measured one from the Crystallography Open Database, with 3 atoms in the primitive cell.", "A method without structure_from relaxed the crystal itself. Its time sums all of its runs on this crystal, with any search of magnetic orders. A method with structure_from starts from that ground state, whose runs its time leaves out, and so does one with relaxed_again_from, which then relaxes the crystal by its own method. Runs on elements and free atoms, which many crystals share, are mostly left out too. Machines differ, so like runs' times can differ severalfold. K-points are counted before symmetry."], "measured": [{"quantity": "volume", "value": 17.46, "conditions": "at an unlisted temperature", "source": "Achary and Tyagi, Powder Diffraction, 2005; COD 9014557"}, {"quantity": "a", "value": 5.94, "conditions": "at an unlisted temperature", "source": "Achary and Tyagi, Powder Diffraction, 2005; COD 9014557"}], "calculated": {"the local density approximation": [{"method": "LDA", "program": "our DFT code", "values": {"volume": 16.36, "a": 5.812}, "minus_measured": {"volume": -1.1, "a": -0.128}, "volume_above_measured_percent": -6.3, "vCPU_hours": 0.0089, "longest_run": "Our DFT code, LDA relaxation (3 atoms, 6×6×6 k-mesh, 5 steps): 3 s on 4 vCPUs (Intel Xeon)"}], "GGAs": [{"method": "AM05", "program": "VASP 6.6.1", "values": {"volume": 17.39, "a": 5.932}, "minus_measured": {"volume": -0.07, "a": -0.008}, "volume_above_measured_percent": -0.4}, {"method": "BLYP", "program": "our DFT code", "values": {"volume": 18.57, "a": 6.063}, "minus_measured": {"volume": 1.11, "a": 0.123}, "volume_above_measured_percent": 6.3, "vCPU_hours": 0.0078, "longest_run": "Our DFT code, BLYP relaxation (3 atoms, 6×6×6 k-mesh, 8 steps): 3 s on 4 vCPUs (Intel Xeon)"}, {"method": "PBE", "program": "our DFT code", "values": {"volume": 18.01, "a": 6.001}, "minus_measured": {"volume": 0.55, "a": 0.061}, "volume_above_measured_percent": 3.1, "vCPU_hours": 0.02, "longest_run": "Our DFT code, PBE relaxation (3 atoms, 6×6×6 k-mesh, 6 steps): 7 s on 4 vCPUs (Intel Xeon)"}, {"method": "PBEsol", "program": "our DFT code", "values": {"volume": 17.1, "a": 5.899}, "minus_measured": {"volume": -0.36, "a": -0.041}, "volume_above_measured_percent": -2.1, "vCPU_hours": 0.012, "longest_run": "Our DFT code, PBEsol relaxation (3 atoms, 6×6×6 k-mesh, 5 steps): 4 s on 4 vCPUs (Intel Xeon)"}, {"method": "revPBE", "program": "our DFT code", "values": {"volume": 18.67, "a": 6.074}, "minus_measured": {"volume": 1.21, "a": 0.134}, "volume_above_measured_percent": 6.9, "vCPU_hours": 0.012, "longest_run": "Our DFT code, revPBE relaxation (3 atoms, 6×6×6 k-mesh, 8 steps): 4 s on 4 vCPUs (Intel Xeon)"}, {"method": "RPBE", "program": "our DFT code", "values": {"volume": 18.91, "a": 6.099}, "minus_measured": {"volume": 1.45, "a": 0.159}, "volume_above_measured_percent": 8.2, "vCPU_hours": 0.011, "longest_run": "Our DFT code, RPBE relaxation (3 atoms, 6×6×6 k-mesh, 6 steps): 4 s on 4 vCPUs (Intel Xeon)"}, {"method": "PBEsol, at 300 K with vibrations, on the crystal relaxed again in that", "program": "Our DFT code; the learned potential PET-OMAD; the learned potential PET-MAD; the learned potential PET-OMat", "relaxed_again_from": "r²SCAN", "calculation": "quasi-harmonic phonons", "notes": ["Learned potentials only chose its wavevectors and screened its stability."], "values": {"volume": 17.62}, "details": {"volume": "and 17.11 without them"}, "minus_measured": {"volume": 0.16}, "vCPU_hours": 0.21, "longest_run": "Our DFT code, PBEsol single point (12 atoms, 4×4×4 k-mesh): 15 s on 4 vCPUs (Intel Xeon)"}], "GGAs with dispersion forces": [{"method": "BEEF-vdW", "program": "VASP 6.6.1", "values": {"volume": 18.55, "a": 6.06}, "minus_measured": {"volume": 1.09, "a": 0.12}, "volume_above_measured_percent": 6.2}, {"method": "optB86b-vdW", "program": "VASP 6.6.1", "values": {"volume": 17.46, "a": 5.94}, "minus_measured": {"volume": 0.0, "a": 0.0}, "volume_above_measured_percent": 0.0}, {"method": "optB88-vdW", "program": "VASP 6.6.1", "values": {"volume": 17.6, "a": 5.956}, "minus_measured": {"volume": 0.14, "a": 0.016}, "volume_above_measured_percent": 0.8}, {"method": "PBE+D3", "program": "our DFT code", "values": {"volume": 17.67, "a": 5.963}, "minus_measured": {"volume": 0.21, "a": 0.023}, "volume_above_measured_percent": 1.2, "vCPU_hours": 0.014, "longest_run": "Our DFT code, PBE+D3 relaxation (3 atoms, 9×9×9 k-mesh, 2 steps): 4 s on 4 vCPUs (Intel Xeon)"}, {"method": "rev-vdW-DF2", "program": "VASP 6.6.1", "values": {"volume": 17.56, "a": 5.951}, "minus_measured": {"volume": 0.1, "a": 0.011}, "volume_above_measured_percent": 0.6}, {"method": "revPBE+D3", "program": "our DFT code", "values": {"volume": 18.0, "a": 6}, "minus_measured": {"volume": 0.54, "a": 0.06}, "volume_above_measured_percent": 3.1, "vCPU_hours": 0.011, "longest_run": "Our DFT code, revPBE+D3 relaxation (3 atoms, 6×6×6 k-mesh, 8 steps): 3 s on 4 vCPUs (Intel Xeon)"}, {"method": "rVV10", "program": "VASP 6.6.1", "values": {"volume": 17.78, "a": 5.976}, "minus_measured": {"volume": 0.32, "a": 0.036}, "volume_above_measured_percent": 1.8}, {"method": "vdW-DF-cx", "program": "VASP 6.6.1", "values": {"volume": 17.33, "a": 5.924}, "minus_measured": {"volume": -0.13, "a": -0.016}, "volume_above_measured_percent": -0.8}, {"method": "vdW-DF2", "program": "VASP 6.6.1", "values": {"volume": 18.73, "a": 6.08}, "minus_measured": {"volume": 1.27, "a": 0.14}, "volume_above_measured_percent": 7.2}, {"method": "vdW-DF3-opt2", "program": "VASP 6.6.1", "values": {"volume": 17.44, "a": 5.937}, "minus_measured": {"volume": -0.02, "a": -0.003}, "volume_above_measured_percent": -0.2}], "meta-GGAs": [{"method": "LAK", "program": "VASP 6.6.1", "values": {"volume": 17.85, "a": 5.983}, "minus_measured": {"volume": 0.39, "a": 0.043}, "volume_above_measured_percent": 2.2}, {"method": "MS2", "program": "VASP 6.6.1", "values": {"volume": 17.14, "a": 5.903}, "minus_measured": {"volume": -0.32, "a": -0.037}, "volume_above_measured_percent": -1.9}, {"method": "OFR2", "program": "VASP 6.6.1", "values": {"volume": 17.01, "a": 5.887}, "minus_measured": {"volume": -0.45, "a": -0.053}, "volume_above_measured_percent": -2.6}, {"method": "revTPSS", "program": "VASP 6.6.1", "values": {"volume": 17.45, "a": 5.938}, "minus_measured": {"volume": -0.01, "a": -0.002}, "volume_above_measured_percent": -0.1}, {"method": "r²SCAN", "program": "our DFT code", "values": {"volume": 17.3, "a": 5.921}, "minus_measured": {"volume": -0.16, "a": -0.019}, "volume_above_measured_percent": -0.9, "vCPU_hours": 0.016, "longest_run": "Our DFT code, r²SCAN single point (3 atoms, 6×6×6 k-mesh, spin-polarised): 3 s on 4 vCPUs (Intel Xeon)"}, {"method": "r²SCAN", "program": "VASP 6.6.1", "values": {"volume": 17.33, "a": 5.924}, "minus_measured": {"volume": -0.13, "a": -0.016}, "volume_above_measured_percent": -0.8}, {"method": "r²SCAN+D3", "program": "our DFT code", "values": {"volume": 17.15, "a": 5.904}, "minus_measured": {"volume": -0.31, "a": -0.036}, "volume_above_measured_percent": -1.8, "vCPU_hours": 0.016, "longest_run": "Our DFT code, r²SCAN+D3 relaxation (3 atoms, 6×6×6 k-mesh, 7 steps): 6 s on 4 vCPUs (Intel Xeon)"}, {"method": "r²SCAN+D4", "program": "our DFT code", "values": {"volume": 17.51, "a": 5.946}, "minus_measured": {"volume": 0.05, "a": 0.006}, "volume_above_measured_percent": 0.3, "vCPU_hours": 0.014, "longest_run": "Our DFT code, r²SCAN+D4 relaxation (3 atoms, 6×6×6 k-mesh, 8 steps): 4 s on 4 vCPUs (Intel Xeon)"}, {"method": "r²SCAN+rVV10", "program": "our DFT code", "values": {"volume": 17.05, "a": 5.892}, "minus_measured": {"volume": -0.41, "a": -0.048}, "volume_above_measured_percent": -2.4, "vCPU_hours": 0.03, "longest_run": "Our DFT code, r²SCAN+rVV10 relaxation (3 atoms, 6×6×6 k-mesh, 7 steps): 9 s on 4 vCPUs (Intel Xeon)"}, {"method": "r²SCAN-L", "program": "VASP 6.6.1", "values": {"volume": 17.46, "a": 5.939}, "minus_measured": {"volume": 0.0, "a": -0.001}, "volume_above_measured_percent": 0.0}, {"method": "SCAN", "program": "VASP 6.6.1", "values": {"volume": 17.17, "a": 5.906}, "minus_measured": {"volume": -0.29, "a": -0.034}, "volume_above_measured_percent": -1.7}, {"method": "r²SCAN, at 300 K with vibrations", "program": "Our DFT code; the learned potential PET-OMAD; the learned potential PET-MAD; the learned potential PET-OMat", "structure_from": "r²SCAN", "calculation": "quasi-harmonic phonons", "notes": ["Learned potentials only chose its wavevectors and screened its stability."], "values": {"volume": 17.83}, "details": {"volume": "and 17.30 without them"}, "minus_measured": {"volume": 0.37}, "vCPU_hours": 0.3, "longest_run": "Our DFT code, r²SCAN single point (12 atoms, 4×4×4 k-mesh): 28 s on 4 vCPUs (Intel Xeon)"}], "hybrid functionals": [{"method": "B3LYP", "program": "our DFT code", "values": {"volume": 18.03, "a": 6.003}, "minus_measured": {"volume": 0.57, "a": 0.063}, "volume_above_measured_percent": 3.2, "vCPU_hours": 0.24, "longest_run": "Our DFT code, B3LYP relaxation (3 atoms, 4×4×4 k-mesh, 5 steps): 41 s on 16 vCPUs (Intel Xeon)"}, {"method": "HSE06", "program": "our DFT code", "values": {"volume": 17.58, "a": 5.952}, "minus_measured": {"volume": 0.12, "a": 0.012}, "volume_above_measured_percent": 0.6, "vCPU_hours": 0.17, "longest_run": "Our DFT code, HSE06 relaxation (3 atoms, 4×4×4 k-mesh, 6 steps): 24 s on 16 vCPUs (Intel Xeon)"}, {"method": "HSE06+D3", "program": "our DFT code", "values": {"volume": 17.16, "a": 5.905}, "minus_measured": {"volume": -0.3, "a": -0.035}, "volume_above_measured_percent": -1.8, "vCPU_hours": 0.25, "longest_run": "Our DFT code, HSE06+D3 relaxation (3 atoms, 4×4×4 k-mesh, 4 steps): 28 s on 16 vCPUs (Intel Xeon)"}, {"method": "HSEsol", "program": "our DFT code", "values": {"volume": 16.91, "a": 5.877}, "minus_measured": {"volume": -0.55, "a": -0.063}, "volume_above_measured_percent": -3.2, "vCPU_hours": 0.36, "longest_run": "Our DFT code, HSEsol relaxation (3 atoms, 4×4×4 k-mesh, 5 steps): 67 s on 16 vCPUs (Intel Xeon)"}, {"method": "PBE0", "program": "our DFT code", "values": {"volume": 17.55, "a": 5.95}, "minus_measured": {"volume": 0.09, "a": 0.01}, "volume_above_measured_percent": 0.5, "vCPU_hours": 0.16, "longest_run": "Our DFT code, PBE0 single point with band energies (3 atoms, 5×5×5 k-mesh, bands at 1 k-point): 19 s on 16 vCPUs (Intel Xeon)"}, {"method": "r²SCAN0", "program": "our DFT code", "values": {"volume": 17.14, "a": 5.903}, "minus_measured": {"volume": -0.32, "a": -0.037}, "volume_above_measured_percent": -1.9, "vCPU_hours": 0.19, "longest_run": "Our DFT code, r²SCAN0 relaxation (3 atoms, 4×4×4 k-mesh, 4 steps): 21 s on 16 vCPUs (Intel Xeon)"}, {"method": "r²SCANh", "program": "our DFT code", "values": {"volume": 17.23, "a": 5.913}, "minus_measured": {"volume": -0.23, "a": -0.027}, "volume_above_measured_percent": -1.3, "vCPU_hours": 0.16, "longest_run": "Our DFT code, r²SCANh relaxation (3 atoms, 4×4×4 k-mesh, 4 steps): 23 s on 16 vCPUs (Intel Xeon)"}], "quantum Monte Carlo and coupled clusters": [{"method": "AFQMC", "program": "Our DFT code; VASP 6.6.1", "structure_from": "r²SCAN", "calculation": "AFQMC on the volume", "qualified_as": {"volume": "in a supercell of 6 atoms, carried to the infinite crystal by the RPA"}, "uncertainty_of_the_calculation": {"volume": 0.24}, "notes": ["Our DFT code calculated the energy by auxiliary-field quantum Monte Carlo (AFQMC) at 15.65, 17.30 and 19.12 Å³ per atom, in a supercell of 6 atoms at one k-point, with a basis made from PBEsol's orbitals. VASP carried it to the infinite crystal by the random-phase approximation (RPA) on Hartree–Fock orbitals."], "values": {"volume": 17.0}, "minus_measured": {"volume": -0.46}}]}}